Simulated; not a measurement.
{"formula": "Li", "space_group": "Im-3m", "property": "thermal expansion", "units": {"linear thermal expansion": "10⁻⁶/K"}, "notes": ["The starting structure is a measured one from the Crystallography Open Database, with 1 atom in the primitive cell.", "A method without structure_from relaxed the crystal itself. Its time sums all of its runs on this crystal, with any search of magnetic orders. A method with structure_from starts from that ground state, whose runs its time leaves out, and so does one with relaxed_again_from, which then relaxes the crystal by its own method. Runs on elements and free atoms, which many crystals share, are mostly left out too. Machines differ, so like runs' times can differ severalfold. K-points are counted before symmetry."], "notes_on_several_methods": [{"methods": "all", "note": "This first-order formula was chosen here over the full quasi-harmonic one because it matched measured expansions better, and this crystal may have been among those compared."}], "measured": [{"quantity": "linear thermal expansion", "value": 46.6, "conditions": "at room temperature", "source": "quoted on the web site tf.uni-kiel.de"}, {"quantity": "Grüneisen parameter", "value": 0.878, "conditions": "from 4 K to room temperature, from the measured equation of state", "source": "Anderson and Swenson, Physical Review B, 1985"}], "calculated": {"learned potentials": [{"method": "PET-MAD, quasi-harmonic to first order, on a structure that the potential relaxed and DFT didn't, at 300 K", "program": "the learned potential PET-MAD", "relaxed_again_from": "r²SCAN", "calculation": "quasi-harmonic phonons in a learned potential", "values": {"linear thermal expansion": 35.4, "Grüneisen parameter": 0.691}, "minus_measured": {"linear thermal expansion": -11.2, "Grüneisen parameter": -0.187}, "vCPU_hours": 0.04, "longest_run": "The learned potential PET-MAD, relaxation, and quasi-harmonic phonons in supercells (1-atom unit cell): 25 s on 4 vCPUs (AMD EPYC)"}, {"method": "PET-OMAD, quasi-harmonic to first order, on a structure that the potential relaxed and DFT didn't, at 300 K", "program": "the learned potential PET-OMAD", "relaxed_again_from": "r²SCAN", "calculation": "quasi-harmonic phonons in a learned potential", "values": {"linear thermal expansion": 41.9, "Grüneisen parameter": 0.865}, "minus_measured": {"linear thermal expansion": -4.7, "Grüneisen parameter": -0.013}, "vCPU_hours": 0.03, "longest_run": "The learned potential PET-OMAD, relaxation, and quasi-harmonic phonons in supercells (1-atom unit cell): 19 s on 4 vCPUs (AMD EPYC)"}, {"method": "PET-OMat, quasi-harmonic to first order, on a structure that the potential relaxed and DFT didn't, at 300 K", "program": "the learned potential PET-OMat", "relaxed_again_from": "r²SCAN", "calculation": "quasi-harmonic phonons in a learned potential", "values": {"linear thermal expansion": 40.9, "Grüneisen parameter": 0.838}, "minus_measured": {"linear thermal expansion": -5.7, "Grüneisen parameter": -0.04}, "vCPU_hours": 0.029, "longest_run": "The learned potential PET-OMat, relaxation, and quasi-harmonic phonons in supercells (1-atom unit cell): 18 s on 4 vCPUs (AMD EPYC)"}], "GGAs": [{"method": "PBEsol, quasi-harmonic to first order, at 300 K, on the crystal relaxed again in that", "program": "The DFT code; the learned potential PET-OMAD; the learned potential PET-MAD; the learned potential PET-OMat", "relaxed_again_from": "r²SCAN", "calculation": "quasi-harmonic phonons", "notes": ["Learned potentials only chose its wavevectors and screened its stability."], "values": {"linear thermal expansion": 39.6, "Grüneisen parameter": 0.828}, "minus_measured": {"linear thermal expansion": -7.0, "Grüneisen parameter": -0.05}, "vCPU_hours": 0.13, "longest_run": "PBEsol single point (6 atoms, 264 k-points): 3 s on 4 vCPUs (AMD EPYC)", "notes_on_the_results": {"notes": ["In our test the first-order coefficient in plain PBEsol was 14 to 24% too low for five soft metals, of the alkalis and the heaviest p elements."]}}], "meta-GGAs": [{"method": "r²SCAN, quasi-harmonic to first order, at 300 K", "program": "The DFT code; the learned potential PET-OMAD; the learned potential PET-MAD; the learned potential PET-OMat", "structure_from": "r²SCAN", "calculation": "quasi-harmonic phonons", "notes": ["Learned potentials only chose its wavevectors and screened its stability.", "In our test the first-order coefficient in plain r²SCAN was 14 to 32% too low for Li, Na, K, Mg and Al."], "values": {"linear thermal expansion": 38.3, "Grüneisen parameter": 0.795}, "minus_measured": {"linear thermal expansion": -8.3, "Grüneisen parameter": -0.083}, "vCPU_hours": 0.26, "longest_run": "r²SCAN single point (6 atoms, 264 k-points): 9 s on 4 vCPUs (AMD EPYC)"}]}}